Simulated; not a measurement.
{"formula": "ZrAl2", "space_group": "P6_3/mmc", "property": "formation and cohesive energy", "units": {"formation energy": "eV per atom", "cohesive energy": "eV per atom"}, "notes": ["A measured enthalpy of formation is usually for about 298 K, and from the elements in their standard states. It includes zero-point motion and the heat that the compound and its elements take up from 0 K, which a calculated formation energy leaves out.", "Where a quantity has two measured values, the differences are from the first that is of the same thing as the calculation.", "The starting structure is a calculated one from the Materials Project, with 12 atoms in the primitive cell.", "A method without structure_from relaxed the crystal itself. Its time sums all of its runs on this crystal, with any search of magnetic orders. A method with structure_from starts from that ground state, whose runs its time leaves out, and so does one with relaxed_again_from, which then relaxes the crystal by its own method. Runs on elements and free atoms, which many crystals share, are mostly left out too. Machines differ, so like runs' times can differ severalfold. K-points are counted before symmetry."], "measured": [{"quantity": "enthalpy of formation", "value": -0.584, "conditions": "give or take 0.023, at 298 K, by solution calorimetry, taken here to be of the form with space group P6_3/mmc", "source": "Maciąg, Journal of Thermal Analysis and Calorimetry, 2018"}, {"quantity": "enthalpy of formation", "value": -0.508, "conditions": "give or take 0.024, at 298 K, from a review of thermodynamic studies, taken here to be of the form with space group P6_3/mmc", "source": "assessed by Klein et al., Journal of Chemical Thermodynamics, 1994"}, {"quantity": "cohesive energy", "value": 4.93, "conditions": "as an enthalpy, which we made from the first enthalpy of formation above and the elements' measured enthalpies of atomisation at 298 K", "source": "for the elements, McBride et al., NASA Glenn Coefficients for Calculating Thermodynamic Properties of Individual Species, 2002; Cox et al., CODATA Key Values for Thermodynamics, 1989", "remark": "Vibrations, and the free atoms' spin–orbit coupling, usually put such a value below the cohesive energy that is calculated without them, most of all with light or with heavy elements."}], "calculated": {"learned potentials": [{"method": "MACE-MPA-0 (a learned potential that was trained on PBE), at its own relaxed structure and not DFT's", "program": "UPET 0.3.1; MACE 0.3.16; ASE 3.30", "values": {"formation energy": -0.535}, "minus_measured": {"formation energy": 0.049}, "vCPU_hours": 0.44, "longest_run": "The learned potentials MACE-MPA-0, PET-MAD, PET-OMat and PET-OMATPES, relaxation in each (16 atoms): 37 s on 4 vCPUs (AMD EPYC)", "time_is_shared_with": ["PET-MAD", "PET-OMATPES", "PET-OMat"]}, {"method": "PET-MAD (a learned potential that was trained on r²SCAN), at its own relaxed structure and not DFT's", "program": "UPET 0.3.1; MACE 0.3.16; ASE 3.30", "values": {"formation energy": -0.62}, "minus_measured": {"formation energy": -0.036}, "vCPU_hours": 0.44, "longest_run": "The learned potentials MACE-MPA-0, PET-MAD, PET-OMat and PET-OMATPES, relaxation in each (16 atoms): 37 s on 4 vCPUs (AMD EPYC)", "time_is_shared_with": ["PET-OMATPES", "PET-OMat", "MACE-MPA-0"]}, {"method": "PET-OMat (a learned potential that was trained on PBE), at its own relaxed structure and not DFT's", "program": "UPET 0.3.1; MACE 0.3.16; ASE 3.30", "values": {"formation energy": -0.536}, "minus_measured": {"formation energy": 0.048}, "vCPU_hours": 0.44, "longest_run": "The learned potentials MACE-MPA-0, PET-MAD, PET-OMat and PET-OMATPES, relaxation in each (16 atoms): 37 s on 4 vCPUs (AMD EPYC)", "time_is_shared_with": ["PET-MAD", "PET-OMATPES", "MACE-MPA-0"]}, {"method": "PET-OMATPES (a learned potential that was trained on r²SCAN), at its own relaxed structure and not DFT's", "program": "UPET 0.3.1; MACE 0.3.16; ASE 3.30", "values": {"formation energy": -0.604}, "minus_measured": {"formation energy": -0.02}, "vCPU_hours": 0.44, "longest_run": "The learned potentials MACE-MPA-0, PET-MAD, PET-OMat and PET-OMATPES, relaxation in each (16 atoms): 37 s on 4 vCPUs (AMD EPYC)", "time_is_shared_with": ["PET-MAD", "PET-OMat", "MACE-MPA-0"]}], "the local density approximation": [{"method": "LDA", "program": "our DFT code", "notes": ["Its PAW files were made for PBE, and in tests two programs' LDA formation energies typically differed by 0.01 eV per atom, and by 0.02 in oxides."], "values": {"formation energy": -0.549}, "minus_measured": {"formation energy": 0.035}, "vCPU_hours": 0.079, "longest_run": "Our DFT code, LDA single point with band energies (12 atoms, 320 k-points, bands at 125 k-points): 20 s on 4 vCPUs (Intel Xeon)"}], "GGAs": [{"method": "BLYP", "program": "our DFT code", "values": {"formation energy": -0.508}, "minus_measured": {"formation energy": 0.076}, "vCPU_hours": 0.071, "longest_run": "Our DFT code, BLYP single point with band energies (12 atoms, 320 k-points, bands at 95 k-points): 15 s on 4 vCPUs (Intel Xeon)"}, {"method": "PBE", "program": "VASP 6.6.1", "values": {"formation energy": -0.544}, "minus_measured": {"formation energy": 0.04}}, {"method": "PBE", "program": "our DFT code", "values": {"formation energy": -0.54}, "minus_measured": {"formation energy": 0.044}, "vCPU_hours": 0.072, "longest_run": "Our DFT code, PBE single point (12 atoms, 75 k-points, spin-polarised): 12 s on 4 vCPUs (Intel Xeon)"}, {"method": "PBEsol", "program": "our DFT code", "values": {"formation energy": -0.546}, "minus_measured": {"formation energy": 0.038}, "vCPU_hours": 0.066, "longest_run": "Our DFT code, PBEsol single point with band energies (12 atoms, 320 k-points, bands at 125 k-points): 16 s on 4 vCPUs (Intel Xeon)"}, {"method": "PBEsol", "program": "VASP 6.6.1", "values": {"formation energy": -0.549}, "minus_measured": {"formation energy": 0.035}}, {"method": "revPBE", "program": "our DFT code", "values": {"formation energy": -0.534}, "minus_measured": {"formation energy": 0.05}, "vCPU_hours": 0.077, "longest_run": "Our DFT code, revPBE single point with band energies (12 atoms, 320 k-points, bands at 112 k-points): 15 s on 4 vCPUs (Intel Xeon)"}, {"method": "RPBE", "program": "our DFT code", "values": {"formation energy": -0.533}, "minus_measured": {"formation energy": 0.051}, "vCPU_hours": 0.067, "longest_run": "Our DFT code, RPBE single point with band energies (12 atoms, 320 k-points, bands at 112 k-points): 15 s on 4 vCPUs (Intel Xeon)"}], "GGAs with dispersion forces": [{"method": "BEEF-vdW", "program": "VASP 6.6.1", "values": {"formation energy": -0.557}, "minus_measured": {"formation energy": 0.027}}, {"method": "optB86b-vdW", "program": "VASP 6.6.1", "values": {"formation energy": -0.547}, "minus_measured": {"formation energy": 0.037}}, {"method": "optB88-vdW", "program": "VASP 6.6.1", "values": {"formation energy": -0.54}, "minus_measured": {"formation energy": 0.044}}, {"method": "PBE+D3", "program": "our DFT code", "values": {"formation energy": -0.564}, "minus_measured": {"formation energy": 0.02}, "vCPU_hours": 0.079, "longest_run": "Our DFT code, PBE+D3 single point with band energies (12 atoms, 320 k-points, bands at 125 k-points): 16 s on 4 vCPUs (Intel Xeon)"}, {"method": "rev-vdW-DF2", "program": "VASP 6.6.1", "values": {"formation energy": -0.545}, "minus_measured": {"formation energy": 0.039}}, {"method": "revPBE+D3", "program": "our DFT code", "values": {"formation energy": -0.579}, "minus_measured": {"formation energy": 0.005}, "vCPU_hours": 0.066, "longest_run": "Our DFT code, revPBE+D3 single point (12 atoms, 75 k-points, spin-polarised): 12 s on 4 vCPUs (Intel Xeon)"}, {"method": "rVV10", "program": "VASP 6.6.1", "values": {"formation energy": -0.544}, "minus_measured": {"formation energy": 0.04}}, {"method": "vdW-DF-cx", "program": "VASP 6.6.1", "values": {"formation energy": -0.547}, "minus_measured": {"formation energy": 0.037}}, {"method": "vdW-DF2", "program": "VASP 6.6.1", "values": {"formation energy": -0.524}, "minus_measured": {"formation energy": 0.06}}, {"method": "vdW-DF3-opt2", "program": "VASP 6.6.1", "values": {"formation energy": -0.546}, "minus_measured": {"formation energy": 0.038}}, {"method": "BEEF-vdW, with its ensemble's spread", "program": "VASP 6.6.1", "relaxed_again_from": "r²SCAN", "uncertainty_of_the_calculation": {"formation energy": 0.03}, "values": {"formation energy": -0.557}, "minus_measured": {"formation energy": 0.027}}], "meta-GGAs": [{"method": "LAK", "program": "VASP 6.6.1", "values": {"formation energy": -0.635}, "minus_measured": {"formation energy": -0.051}}, {"method": "MS2", "program": "VASP 6.6.1", "values": {"formation energy": -0.575}, "minus_measured": {"formation energy": 0.009}}, {"method": "OFR2", "program": "VASP 6.6.1", "notes": ["In our tests this functional took one or more elements, which it isn't run on, to energies that seem too low by over 0.1 eV per atom. A compound could do the same."], "values": {"formation energy": -0.585}, "minus_measured": {"formation energy": -0.001}}, {"method": "revTPSS", "program": "VASP 6.6.1", "notes": ["In our tests this functional took one or more elements, which it isn't run on, to energies that seem too low by over 0.1 eV per atom. A compound could do the same."], "values": {"formation energy": -0.567}, "minus_measured": {"formation energy": 0.017}}, {"method": "r²SCAN", "program": "our DFT code", "notes": ["Its formation energy is from ω-Zr (space group P6/mmm, lower in r²SCAN than its usual form) and fcc Al (space group Fm-3m)."], "values": {"formation energy": -0.607, "cohesive energy": 4.9}, "minus_measured": {"formation energy": -0.023, "cohesive energy": -0.03}, "vCPU_hours": 0.08, "longest_run": "Our DFT code, r²SCAN single point with band energies (12 atoms, 320 k-points, bands at 112 k-points): 18 s on 4 vCPUs (Intel Xeon 6975P-C)"}, {"method": "r²SCAN", "program": "VASP 6.6.1", "notes": ["Its formation energy is from ω-Zr (space group P6/mmm, lower in r²SCAN than its usual form) and fcc Al (space group Fm-3m)."], "values": {"formation energy": -0.609, "cohesive energy": 4.9}, "minus_measured": {"formation energy": -0.025, "cohesive energy": -0.03}}, {"method": "r²SCAN", "program": "ABINIT 10.8.3", "notes": ["Its formation energy is from ω-Zr (space group P6/mmm, lower in r²SCAN than its usual form) and fcc Al (space group Fm-3m)."], "values": {"formation energy": -0.612}, "minus_measured": {"formation energy": -0.028}}, {"method": "r²SCAN+D3", "program": "our DFT code", "values": {"formation energy": -0.616}, "minus_measured": {"formation energy": -0.032}, "vCPU_hours": 0.12, "longest_run": "Our DFT code, r²SCAN+D3 single point (12 atoms, 600 k-points): 16 s on 4 vCPUs (Intel Xeon)"}, {"method": "r²SCAN+D4", "program": "our DFT code", "values": {"formation energy": -0.606}, "minus_measured": {"formation energy": -0.022}, "vCPU_hours": 0.12, "longest_run": "Our DFT code, r²SCAN+D4 single point (12 atoms, 600 k-points): 14 s on 4 vCPUs (Intel Xeon)"}, {"method": "r²SCAN+rVV10", "program": "our DFT code", "notes": ["Its formation energy is from ω-Zr (space group P6/mmm, lower in r²SCAN+rVV10 than its usual form) and fcc Al (space group Fm-3m)."], "values": {"formation energy": -0.608, "cohesive energy": 5.1}, "minus_measured": {"formation energy": -0.024, "cohesive energy": 0.17}, "vCPU_hours": 0.11, "longest_run": "Our DFT code, r²SCAN+rVV10 single point (12 atoms, 75 k-points, spin-polarised): 14 s on 4 vCPUs (Intel Xeon)"}, {"method": "r²SCAN-L", "program": "VASP 6.6.1", "notes": ["In our tests this functional took one or more elements, which it isn't run on, to energies that seem too low by over 0.1 eV per atom. A compound could do the same."], "values": {"formation energy": -0.598}, "minus_measured": {"formation energy": -0.014}}, {"method": "SCAN", "program": "VASP 6.6.1", "values": {"formation energy": -0.594}, "minus_measured": {"formation energy": -0.01}}], "hybrid functionals": [{"method": "B3LYP", "program": "our DFT code", "values": {"formation energy": -0.599}, "minus_measured": {"formation energy": -0.015}, "vCPU_hours": 0.79, "longest_run": "Our DFT code, B3LYP relaxation (12 atoms, 75 k-points, 4 steps): 2.7 min on 16 vCPUs (Intel Xeon)"}, {"method": "HSE06", "program": "our DFT code", "values": {"formation energy": -0.616}, "minus_measured": {"formation energy": -0.032}, "vCPU_hours": 0.71, "longest_run": "Our DFT code, HSE06 relaxation (12 atoms, 75 k-points, 5 steps): 2.4 min on 16 vCPUs (AMD EPYC)"}, {"method": "HSE06", "program": "VASP 6.6.1", "values": {"formation energy": -0.622}, "minus_measured": {"formation energy": -0.038}}, {"method": "HSE06+D3", "program": "our DFT code", "values": {"formation energy": -0.645}, "minus_measured": {"formation energy": -0.061}, "vCPU_hours": 0.4, "longest_run": "Our DFT code, HSE06+D3 relaxation (12 atoms, 75 k-points, 6 steps): 66 s on 16 vCPUs (AMD EPYC)"}, {"method": "HSEsol", "program": "our DFT code", "values": {"formation energy": -0.619}, "minus_measured": {"formation energy": -0.035}, "vCPU_hours": 0.34, "longest_run": "Our DFT code, HSEsol relaxation (12 atoms, 75 k-points, 5 steps): 57 s on 16 vCPUs (AMD EPYC)"}, {"method": "PBE0", "program": "our DFT code", "values": {"formation energy": -0.638}, "minus_measured": {"formation energy": -0.054}, "vCPU_hours": 0.36, "longest_run": "Our DFT code, PBE0 relaxation (12 atoms, 75 k-points, 5 steps): 62 s on 16 vCPUs (AMD EPYC)"}, {"method": "r²SCAN0", "program": "our DFT code", "values": {"formation energy": -0.671}, "minus_measured": {"formation energy": -0.087}, "vCPU_hours": 0.8, "longest_run": "Our DFT code, r²SCAN0 relaxation (12 atoms, 75 k-points, 5 steps): 2.7 min on 16 vCPUs (AMD EPYC)"}, {"method": "r²SCANh", "program": "our DFT code", "values": {"formation energy": -0.635}, "minus_measured": {"formation energy": -0.051}, "vCPU_hours": 0.83, "longest_run": "Our DFT code, r²SCANh relaxation (12 atoms, 75 k-points, 5 steps): 2.8 min on 16 vCPUs (Intel Xeon)"}], "the RPA": [{"method": "RPA", "program": "VASP 6.6.1", "structure_from": "r²SCAN", "qualified_as": {"formation energy": "from hcp Zr"}, "uncertainty_of_the_calculation": {"formation energy": 0.03, "cohesive energy": 0.1}, "notes": ["The RPA's orbitals, r²SCAN's and not PBEsol's, were chosen here partly because they matched measured energies and volumes slightly better, in tests that may have included this crystal."], "values": {"formation energy": -0.57, "cohesive energy": 4.7}, "minus_measured": {"formation energy": 0.01, "cohesive energy": -0.23}}]}, "without_a_value": [{"methods": ["AM05 in VASP"], "why": "It ran, and gave no value of this that we count. Its report says: Elemental Zr couldn't be calculated in AM05, so there is no formation energy."}, {"methods": ["AFQMC on cohesion, on r²SCAN in our DFT code"], "why": "Our set-up doesn't run it: As it's set up here, AFQMC walks closed shells at one k-point, so it takes only an insulator without moments, and this crystal isn't one."}, {"methods": ["diffusion Monte Carlo on cohesion, on r²SCAN in our DFT code"], "why": "Our set-up doesn't run it: As it's set up here, diffusion Monte Carlo takes only an insulator without moments, and this crystal isn't one."}]}